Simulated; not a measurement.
{"formula": "CuBr", "space_group": "F-43m", "property": "stiffness", "units": {"bulk modulus": "GPa"}, "notes": ["Crystals usually soften as they warm, so a modulus that is measured at room temperature tends to lie below the true one at 0 K.", "The starting structure is a measured one from the Crystallography Open Database, with 2 atoms in the primitive cell.", "A method without structure_from relaxed the crystal itself. Its time sums all of its runs on this crystal, with any search of magnetic orders. A method with structure_from starts from that ground state, whose runs its time leaves out, and so does one with relaxed_again_from, which then relaxes the crystal by its own method. Runs on elements and free atoms, which many crystals share, are mostly left out too. Machines differ, so like runs' times can differ severalfold. K-points are counted before symmetry."], "measured": [{"quantity": "bulk modulus", "value": 36.6, "source": "quoted by Gopakumar et al., arXiv:1612.07068, 2016"}], "calculated": {"learned potentials": [{"method": "PET-MAD, Reuss's bound at 300 K, on a structure that the potential relaxed and DFT didn't", "program": "the learned potential PET-MAD", "relaxed_again_from": "r²SCAN", "calculation": "quasi-harmonic phonons in a learned potential", "values": {"bulk modulus": 50.0}, "details": {"bulk modulus": "and 52.9 at 0 K without vibrations"}, "minus_measured": {"bulk modulus": 13.4}, "vCPU_hours": 0.036, "longest_run": "The learned potential PET-MAD, relaxation, and quasi-harmonic phonons in supercells (2-atom unit cell): 25 s on 4 vCPUs (AMD EPYC)"}, {"method": "PET-OMat, Reuss's bound at 300 K, on a structure that the potential relaxed and DFT didn't", "program": "the learned potential PET-OMat", "relaxed_again_from": "r²SCAN", "calculation": "quasi-harmonic phonons in a learned potential", "values": {"bulk modulus": 42.9}, "details": {"bulk modulus": "and 45.7 at 0 K without vibrations"}, "minus_measured": {"bulk modulus": 6.3}, "vCPU_hours": 0.026, "longest_run": "The learned potential PET-OMat, relaxation, and quasi-harmonic phonons in supercells (2-atom unit cell): 15 s on 4 vCPUs (AMD EPYC)"}], "the local density approximation": [{"method": "LDA", "program": "our DFT code", "structure_from": "LDA", "calculation": "small strains", "values": {"bulk modulus": 64.2}, "minus_measured": {"bulk modulus": 27.6}, "vCPU_hours": 0.51, "longest_run": "Our DFT code, LDA relaxation in a fixed cell for the elastic constants (2 atoms, 21×21×21 k-mesh, 3 steps): 99 s on 16 vCPUs (Intel Xeon)"}], "GGAs": [{"method": "AM05", "program": "VASP 6.6.1", "structure_from": "AM05", "calculation": "small strains", "values": {"bulk modulus": 50.1}, "minus_measured": {"bulk modulus": 13.5}}, {"method": "BLYP", "program": "our DFT code", "structure_from": "BLYP", "calculation": "small strains", "values": {"bulk modulus": 34.7}, "minus_measured": {"bulk modulus": -1.9}, "vCPU_hours": 0.36, "longest_run": "Our DFT code, BLYP relaxation in a fixed cell for the elastic constants (2 atoms, 20×20×20 k-mesh, 3 steps): 65 s on 16 vCPUs (Intel Xeon)"}, {"method": "PBE", "program": "our DFT code", "structure_from": "PBE", "calculation": "small strains", "values": {"bulk modulus": 43.0}, "minus_measured": {"bulk modulus": 6.4}, "vCPU_hours": 0.13, "longest_run": "Our DFT code, PBE relaxation in a fixed cell for the elastic constants (2 atoms, 20×20×20 k-mesh, 3 steps): 15 s on 16 vCPUs (Intel Xeon)"}, {"method": "PBEsol", "program": "our DFT code", "structure_from": "PBEsol", "calculation": "small strains", "values": {"bulk modulus": 54.8}, "minus_measured": {"bulk modulus": 18.2}, "vCPU_hours": 0.11, "longest_run": "Our DFT code, PBEsol relaxation in a fixed cell for the elastic constants (2 atoms, 21×21×21 k-mesh, 3 steps): 13 s on 16 vCPUs (Intel Xeon)"}, {"method": "PBEsol, Reuss's bound at 300 K, on the crystal relaxed again in that", "program": "Our DFT code; the learned potential PET-OMAD; the learned potential PET-MAD; the learned potential PET-OMat", "relaxed_again_from": "r²SCAN", "calculation": "quasi-harmonic phonons", "notes": ["Learned potentials only chose its wavevectors and screened its stability."], "values": {"bulk modulus": 52.1}, "details": {"bulk modulus": "and 54.9 at 0 K without vibrations"}, "minus_measured": {"bulk modulus": 15.5}, "vCPU_hours": 4.9, "longest_run": "Our DFT code, PBEsol single point (12 atoms, 6×6×6 k-mesh): 66 s on 16 vCPUs (Intel Xeon)"}, {"method": "revPBE", "program": "our DFT code", "structure_from": "revPBE", "calculation": "small strains", "values": {"bulk modulus": 35.9}, "minus_measured": {"bulk modulus": -0.7}, "vCPU_hours": 0.13, "longest_run": "Our DFT code, revPBE relaxation in a fixed cell for the elastic constants (2 atoms, 20×20×20 k-mesh, 3 steps): 16 s on 16 vCPUs (Intel Xeon)"}, {"method": "RPBE", "program": "our DFT code", "structure_from": "RPBE", "calculation": "small strains", "values": {"bulk modulus": 33.6}, "minus_measured": {"bulk modulus": -3.0}, "vCPU_hours": 0.12, "longest_run": "Our DFT code, RPBE relaxation in a fixed cell for the elastic constants (2 atoms, 20×20×20 k-mesh, 3 steps): 16 s on 16 vCPUs (Intel Xeon)"}], "GGAs with dispersion forces": [{"method": "BEEF-vdW", "program": "VASP 6.6.1", "structure_from": "BEEF-vdW", "calculation": "small strains", "values": {"bulk modulus": 35.6}, "minus_measured": {"bulk modulus": -1.0}}, {"method": "optB86b-vdW", "program": "VASP 6.6.1", "structure_from": "optB86b-vdW", "calculation": "small strains", "values": {"bulk modulus": 49.0}, "minus_measured": {"bulk modulus": 12.4}}, {"method": "optB88-vdW", "program": "VASP 6.6.1", "structure_from": "optB88-vdW", "calculation": "small strains", "values": {"bulk modulus": 46.3}, "minus_measured": {"bulk modulus": 9.7}}, {"method": "PBE+D3", "program": "our DFT code", "structure_from": "PBE+D3", "calculation": "small strains", "values": {"bulk modulus": 50.9}, "minus_measured": {"bulk modulus": 14.3}, "vCPU_hours": 0.064, "longest_run": "Our DFT code, PBE+D3 relaxation in a fixed cell for the elastic constants (2 atoms, 11×11×11 k-mesh, 3 steps): 48 s on 4 vCPUs (Intel Xeon)"}, {"method": "rev-vdW-DF2", "program": "VASP 6.6.1", "structure_from": "rev-vdW-DF2", "calculation": "small strains", "values": {"bulk modulus": 47.6}, "minus_measured": {"bulk modulus": 11.0}}, {"method": "revPBE+D3", "program": "our DFT code", "structure_from": "revPBE+D3", "calculation": "small strains", "values": {"bulk modulus": 51.8}, "minus_measured": {"bulk modulus": 15.2}, "vCPU_hours": 0.024, "longest_run": "Our DFT code, revPBE+D3 relaxation in a fixed cell for the elastic constants (2 atoms, 11×11×11 k-mesh, 3 steps): 11 s on 4 vCPUs (Intel Xeon)"}, {"method": "rVV10", "program": "VASP 6.6.1", "structure_from": "rVV10", "calculation": "small strains", "values": {"bulk modulus": 46.5}, "minus_measured": {"bulk modulus": 9.9}}, {"method": "vdW-DF-cx", "program": "VASP 6.6.1", "structure_from": "vdW-DF-cx", "calculation": "small strains", "values": {"bulk modulus": 51.4}, "minus_measured": {"bulk modulus": 14.8}}, {"method": "vdW-DF2", "program": "VASP 6.6.1", "structure_from": "vdW-DF2", "calculation": "small strains", "values": {"bulk modulus": 34.6}, "minus_measured": {"bulk modulus": -2.0}}, {"method": "vdW-DF3-opt2", "program": "VASP 6.6.1", "structure_from": "vdW-DF3-opt2", "calculation": "small strains", "values": {"bulk modulus": 49.1}, "minus_measured": {"bulk modulus": 12.5}}], "meta-GGAs": [{"method": "LAK", "program": "VASP 6.6.1", "structure_from": "LAK", "calculation": "small strains", "values": {"bulk modulus": 45.2}, "minus_measured": {"bulk modulus": 8.6}}, {"method": "MS2", "program": "VASP 6.6.1", "structure_from": "MS2", "calculation": "small strains", "values": {"bulk modulus": 48.5}, "minus_measured": {"bulk modulus": 11.9}}, {"method": "OFR2", "program": "VASP 6.6.1", "structure_from": "OFR2", "calculation": "small strains", "values": {"bulk modulus": 56.9}, "minus_measured": {"bulk modulus": 20.3}}, {"method": "revTPSS", "program": "VASP 6.6.1", "structure_from": "revTPSS", "calculation": "small strains", "values": {"bulk modulus": 47.8}, "minus_measured": {"bulk modulus": 11.2}}, {"method": "r²SCAN", "program": "our DFT code", "structure_from": "r²SCAN", "calculation": "small strains", "values": {"bulk modulus": 49.5}, "minus_measured": {"bulk modulus": 12.9}, "vCPU_hours": 0.15, "longest_run": "Our DFT code, r²SCAN relaxation in a fixed cell for the elastic constants (2 atoms, 11×11×11 k-mesh, 3 steps): 70 s on 4 vCPUs (Intel Xeon)"}, {"method": "r²SCAN", "program": "VASP 6.6.1", "structure_from": "r²SCAN", "calculation": "small strains", "values": {"bulk modulus": 49.8}, "minus_measured": {"bulk modulus": 13.2}}, {"method": "r²SCAN+D3", "program": "our DFT code", "structure_from": "r²SCAN+D3", "calculation": "small strains", "values": {"bulk modulus": 52.9}, "minus_measured": {"bulk modulus": 16.3}, "vCPU_hours": 0.08, "longest_run": "Our DFT code, r²SCAN+D3 relaxation in a fixed cell for the elastic constants (2 atoms, 11×11×11 k-mesh, 3 steps): 53 s on 4 vCPUs (Intel Xeon)"}, {"method": "r²SCAN+D4", "program": "our DFT code", "structure_from": "r²SCAN+D4", "calculation": "small strains", "values": {"bulk modulus": 52.0}, "minus_measured": {"bulk modulus": 15.4}, "vCPU_hours": 0.16, "longest_run": "Our DFT code, r²SCAN+D4 relaxation in a fixed cell for the elastic constants (2 atoms, 11×11×11 k-mesh, 3 steps): 79 s on 4 vCPUs (Intel Xeon)"}, {"method": "r²SCAN+rVV10", "program": "our DFT code", "structure_from": "r²SCAN+rVV10", "calculation": "small strains", "values": {"bulk modulus": 53.4}, "minus_measured": {"bulk modulus": 16.8}, "vCPU_hours": 0.21, "longest_run": "Our DFT code, r²SCAN+rVV10 relaxation in a fixed cell for the elastic constants (2 atoms, 11×11×11 k-mesh, 3 steps): 95 s on 4 vCPUs (Intel Xeon)"}, {"method": "r²SCAN, Reuss's bound at 300 K", "program": "Our DFT code; the learned potential PET-OMAD; the learned potential PET-MAD; the learned potential PET-OMat", "structure_from": "r²SCAN", "calculation": "quasi-harmonic phonons", "notes": ["Learned potentials only chose its wavevectors and screened its stability."], "values": {"bulk modulus": 46.7}, "details": {"bulk modulus": "and 49.6 at 0 K without vibrations"}, "minus_measured": {"bulk modulus": 10.1}, "vCPU_hours": 8.8, "longest_run": "Our DFT code, r²SCAN single point (12 atoms, 216 k-points): 1.8 min on 16 vCPUs (Intel Xeon)"}, {"method": "SCAN", "program": "VASP 6.6.1", "structure_from": "SCAN", "calculation": "small strains", "values": {"bulk modulus": 50.2}, "minus_measured": {"bulk modulus": 13.6}}], "hybrid functionals": [{"method": "B3LYP", "program": "our DFT code", "structure_from": "B3LYP", "calculation": "small strains in a hybrid", "notes": ["Our DFT code strained the relaxed crystal in B3LYP. Its stresses are corrected for a coarse k-mesh by runs of r²SCAN."], "values": {"bulk modulus": 35.8}, "minus_measured": {"bulk modulus": -0.8}, "vCPU_hours": 0.36, "longest_run": "Our DFT code, B3LYP relaxation in a fixed cell for the elastic constants (2 atoms, 6×6×6 k-mesh, 3 steps): 44 s on 16 vCPUs (AMD EPYC)"}, {"method": "HSE06", "program": "our DFT code", "structure_from": "HSE06", "calculation": "small strains in HSE06", "notes": ["Our DFT code strained the relaxed crystal in HSE06. Its stresses are corrected for a coarse k-mesh by runs of r²SCAN."], "values": {"bulk modulus": 41.3}, "minus_measured": {"bulk modulus": 4.7}, "vCPU_hours": 0.38, "longest_run": "Our DFT code, r²SCAN relaxation in a fixed cell for the elastic constants (2 atoms, 10×10×10 k-mesh, 3 steps): 67 s on 4 vCPUs (Intel Xeon)"}, {"method": "HSE06+D3", "program": "our DFT code", "structure_from": "HSE06+D3", "calculation": "small strains in HSE06", "notes": ["Our DFT code strained the relaxed crystal in HSE06+D3. Its stresses are corrected for a coarse k-mesh by runs of r²SCAN+rVV10."], "values": {"bulk modulus": 50.2}, "minus_measured": {"bulk modulus": 13.6}, "vCPU_hours": 0.58, "longest_run": "Our DFT code, HSE06+D3 relaxation in a fixed cell for the elastic constants (2 atoms, 6×6×6 k-mesh, 2 steps): 82 s on 16 vCPUs (Intel Xeon)"}, {"method": "HSEsol", "program": "our DFT code", "structure_from": "HSEsol", "calculation": "small strains in a hybrid", "notes": ["Our DFT code strained the relaxed crystal in HSEsol. Its stresses are corrected for a coarse k-mesh by runs of r²SCAN."], "values": {"bulk modulus": 49.6}, "minus_measured": {"bulk modulus": 13.0}, "vCPU_hours": 0.36, "longest_run": "Our DFT code, r²SCAN relaxation in a fixed cell for the elastic constants (2 atoms, 11×11×11 k-mesh, 3 steps): 48 s on 4 vCPUs (Intel Xeon)"}, {"method": "PBE0", "program": "our DFT code", "structure_from": "PBE0", "calculation": "small strains in a hybrid", "notes": ["Our DFT code strained the relaxed crystal in PBE0. Its stresses are corrected for a coarse k-mesh by runs of r²SCAN."], "values": {"bulk modulus": 41.9}, "minus_measured": {"bulk modulus": 5.3}, "vCPU_hours": 0.15, "longest_run": "Our DFT code, r²SCAN relaxation in a fixed cell for the elastic constants (2 atoms, 10×10×10 k-mesh, 3 steps): 20 s on 4 vCPUs (Intel Xeon)"}, {"method": "r²SCAN0", "program": "our DFT code", "structure_from": "r²SCAN0", "calculation": "small strains in a hybrid", "notes": ["Our DFT code strained the relaxed crystal in r²SCAN0. Its stresses are corrected for a coarse k-mesh by runs of r²SCAN."], "values": {"bulk modulus": 45.4}, "minus_measured": {"bulk modulus": 8.8}, "vCPU_hours": 0.2, "longest_run": "Our DFT code, r²SCAN0 relaxation in a fixed cell for the elastic constants (2 atoms, 6×6×6 k-mesh, 1 step): 20 s on 16 vCPUs (AMD EPYC)"}, {"method": "r²SCANh", "program": "our DFT code", "structure_from": "r²SCANh", "calculation": "small strains in a hybrid", "notes": ["Our DFT code strained the relaxed crystal in r²SCANh. Its stresses are corrected for a coarse k-mesh by runs of r²SCAN."], "values": {"bulk modulus": 47.8}, "minus_measured": {"bulk modulus": 11.2}, "vCPU_hours": 0.2, "longest_run": "Our DFT code, r²SCAN relaxation in a fixed cell for the elastic constants (2 atoms, 10×10×10 k-mesh, 3 steps): 41 s on 4 vCPUs (Intel Xeon)"}], "the RPA": [{"method": "RPA", "program": "VASP 6.6.1; our DFT code", "structure_from": "r²SCAN", "calculation": "the RPA on the bulk modulus", "uncertainty_of_the_calculation": {"bulk modulus": 4.5}, "values": {"bulk modulus": 43.6}, "minus_measured": {"bulk modulus": 7.0}}], "quantum Monte Carlo and coupled clusters": [{"method": "AFQMC, under hydrostatic pressure", "program": "Our DFT code; VASP 6.6.1", "structure_from": "r²SCAN", "calculation": "AFQMC on the volume", "qualified_as": {"bulk modulus": "in a supercell of 8 atoms, carried to the infinite crystal by the RPA"}, "uncertainty_of_the_calculation": {"bulk modulus": 7.0}, "notes": ["Our DFT code calculated the energy by auxiliary-field quantum Monte Carlo (AFQMC) at 20.46, 22.61 and 24.99 Å³ per atom, in a supercell of 8 atoms at one k-point, with a basis made from PBEsol's orbitals. VASP carried it to the infinite crystal by the random-phase approximation (RPA) on Hartree–Fock orbitals."], "values": {"bulk modulus": 47.3}, "minus_measured": {"bulk modulus": 10.7}}]}, "without_a_value": [{"methods": ["quasi-harmonic phonons in a learned potential (potential: PET-OMAD), on r²SCAN in our DFT code"], "why": "It ran, and gave no value of this that we count."}]}